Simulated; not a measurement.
{"formula": "Pr2O3", "space_group": "P-3m1", "property": "formation and cohesive energy", "units": {"formation energy": "eV per atom", "cohesive energy": "eV per atom"}, "notes": ["A measured enthalpy of formation is usually for about 298 K, and from the elements in their standard states. It includes zero-point motion and the heat that the compound and its elements take up from 0 K, which a calculated formation energy leaves out.", "The starting structure is a calculated one from the Materials Project, with 5 atoms in the primitive cell.", "A structure of 1926 has it in P321. This is the accepted one, in P-3m1.", "Our PAW files hold the 4f electrons of Pr in the core, as those of a trivalent ion, so its 4f moments and levels are left out unless a method treats that shell by name.", "A method without structure_from relaxed the crystal itself. Its time sums all of its runs on this crystal, with any search of magnetic orders. A method with structure_from starts from that ground state, whose runs its time leaves out, and so does one with relaxed_again_from, which then relaxes the crystal by its own method. Runs on elements and free atoms, which many crystals share, are mostly left out too. Machines differ, so like runs' times can differ severalfold. K-points are counted before symmetry."], "measured": [{"quantity": "enthalpy of formation", "value": -3.752, "conditions": "at 298 K, by solution calorimetry, taken here to be of the form with space group P-3m1", "source": "assessed by Konings et al., Journal of Physical and Chemical Reference Data, 2014"}, {"quantity": "cohesive energy", "value": 6.78, "conditions": "as an enthalpy, which we made from the first enthalpy of formation above and the elements' measured enthalpies of atomisation at 298 K", "source": "for the elements, Li, A Compendium of Geochemistry, 2000, Table I-2, mostly from the NBS tables of 1982; Cox et al., CODATA Key Values for Thermodynamics, 1989", "remark": "Vibrations, and the free atoms' spin–orbit coupling, usually put such a value below the cohesive energy that is calculated without them, most of all with light or with heavy elements."}], "calculated": {"learned potentials": [{"method": "MACE-MPA-0 (a learned potential that was trained on PBE), at its own relaxed structure and not DFT's", "program": "UPET 0.3.1; MACE 0.3.16; ASE 3.30", "values": {"formation energy": -3.248}, "minus_measured": {"formation energy": 0.504}, "vCPU_hours": 0.16, "longest_run": "The learned potentials MACE-MPA-0, PET-MAD, PET-OMat and PET-OMATPES, relaxation in each (8 atoms): 48 s on 4 vCPUs (AMD EPYC)", "time_is_shared_with": ["PET-OMat"]}, {"method": "PET-OMat (a learned potential that was trained on PBE), at its own relaxed structure and not DFT's", "program": "UPET 0.3.1; MACE 0.3.16; ASE 3.30", "values": {"formation energy": -3.293}, "minus_measured": {"formation energy": 0.459}, "vCPU_hours": 0.16, "longest_run": "The learned potentials MACE-MPA-0, PET-MAD, PET-OMat and PET-OMATPES, relaxation in each (8 atoms): 48 s on 4 vCPUs (AMD EPYC)", "time_is_shared_with": ["MACE-MPA-0"]}], "the local density approximation": [{"method": "LDA", "program": "our DFT code", "notes": ["Its PAW files were made for PBE, and in tests two programs' LDA formation energies typically differed by 0.01 eV per atom, and by 0.02 in oxides."], "values": {"formation energy": -3.568}, "minus_measured": {"formation energy": 0.184}, "vCPU_hours": 0.024, "longest_run": "Our DFT code, LDA relaxation (5 atoms, 144 k-points, 7 steps): 8 s on 4 vCPUs (AMD EPYC)"}], "GGAs": [{"method": "BLYP", "program": "our DFT code", "values": {"formation energy": -3.386}, "minus_measured": {"formation energy": 0.366}, "vCPU_hours": 0.036, "longest_run": "Our DFT code, BLYP relaxation (5 atoms, 144 k-points, 9 steps): 16 s on 4 vCPUs (AMD EPYC)"}, {"method": "PBE", "program": "VASP 6.6.1", "values": {"formation energy": -3.268}, "minus_measured": {"formation energy": 0.484}}, {"method": "PBE", "program": "our DFT code", "values": {"formation energy": -3.232}, "minus_measured": {"formation energy": 0.52}, "vCPU_hours": 0.02, "longest_run": "Our DFT code, PBE relaxation (5 atoms, 144 k-points, 7 steps): 6 s on 4 vCPUs (AMD EPYC)"}, {"method": "PBEsol", "program": "our DFT code", "values": {"formation energy": -3.308}, "minus_measured": {"formation energy": 0.444}, "vCPU_hours": 0.032, "longest_run": "Our DFT code, PBEsol relaxation (5 atoms, 144 k-points, 6 steps): 12 s on 4 vCPUs (Intel Xeon)"}, {"method": "PBEsol", "program": "VASP 6.6.1", "values": {"formation energy": -3.35}, "minus_measured": {"formation energy": 0.402}}, {"method": "revPBE", "program": "our DFT code", "values": {"formation energy": -3.083}, "minus_measured": {"formation energy": 0.669}, "vCPU_hours": 0.026, "longest_run": "Our DFT code, revPBE relaxation (5 atoms, 144 k-points, 7 steps): 6 s on 4 vCPUs (AMD EPYC)"}, {"method": "RPBE", "program": "our DFT code", "values": {"formation energy": -3.071}, "minus_measured": {"formation energy": 0.681}, "vCPU_hours": 0.02, "longest_run": "Our DFT code, RPBE relaxation (5 atoms, 144 k-points, 7 steps): 6 s on 4 vCPUs (AMD EPYC)"}], "GGAs with dispersion forces": [{"method": "BEEF-vdW", "program": "VASP 6.6.1", "values": {"formation energy": -3.322}, "minus_measured": {"formation energy": 0.43}}, {"method": "optB86b-vdW", "program": "VASP 6.6.1", "values": {"formation energy": -3.474}, "minus_measured": {"formation energy": 0.278}}, {"method": "optB88-vdW", "program": "VASP 6.6.1", "values": {"formation energy": -3.567}, "minus_measured": {"formation energy": 0.185}}, {"method": "PBE+D3", "program": "our DFT code", "values": {"formation energy": -3.32}, "minus_measured": {"formation energy": 0.432}, "vCPU_hours": 0.03, "longest_run": "Our DFT code, PBE+D3 relaxation (5 atoms, 144 k-points, 6 steps): 14 s on 4 vCPUs (Intel Xeon)"}, {"method": "rev-vdW-DF2", "program": "VASP 6.6.1", "values": {"formation energy": -3.463}, "minus_measured": {"formation energy": 0.289}}, {"method": "revPBE+D3", "program": "our DFT code", "values": {"formation energy": -3.253}, "minus_measured": {"formation energy": 0.499}, "vCPU_hours": 0.029, "longest_run": "Our DFT code, revPBE+D3 relaxation (5 atoms, 144 k-points, 6 steps): 13 s on 4 vCPUs (Intel Xeon)"}, {"method": "rVV10", "program": "VASP 6.6.1", "values": {"formation energy": -3.493}, "minus_measured": {"formation energy": 0.259}}, {"method": "vdW-DF-cx", "program": "VASP 6.6.1", "values": {"formation energy": -3.414}, "minus_measured": {"formation energy": 0.338}}, {"method": "vdW-DF2", "program": "VASP 6.6.1", "values": {"formation energy": -3.64}, "minus_measured": {"formation energy": 0.112}}, {"method": "vdW-DF3-opt2", "program": "VASP 6.6.1", "values": {"formation energy": -3.498}, "minus_measured": {"formation energy": 0.254}}, {"method": "BEEF-vdW, with its ensemble's spread", "program": "VASP 6.6.1", "relaxed_again_from": "r²SCAN", "uncertainty_of_the_calculation": {"formation energy": 0.3}, "values": {"formation energy": -3.322}, "minus_measured": {"formation energy": 0.43}}], "meta-GGAs": [{"method": "LAK", "program": "VASP 6.6.1", "values": {"formation energy": -3.58}, "minus_measured": {"formation energy": 0.172}}, {"method": "MS2", "program": "VASP 6.6.1", "values": {"formation energy": -3.366}, "minus_measured": {"formation energy": 0.386}}, {"method": "revTPSS", "program": "VASP 6.6.1", "notes": ["In our tests this functional took one or more elements, which it isn't run on, to energies that seem too low by over 0.1 eV per atom. A compound could do the same."], "values": {"formation energy": -3.317}, "minus_measured": {"formation energy": 0.435}}, {"method": "r²SCAN", "program": "our DFT code", "values": {"formation energy": -3.547}, "minus_measured": {"formation energy": 0.205}, "vCPU_hours": 0.038, "longest_run": "Our DFT code, r²SCAN relaxation (5 atoms, 144 k-points, 7 steps): 11 s on 4 vCPUs (AMD EPYC)"}, {"method": "r²SCAN", "program": "VASP 6.6.1", "values": {"formation energy": -3.582}, "minus_measured": {"formation energy": 0.17}}, {"method": "r²SCAN+D3", "program": "our DFT code", "values": {"formation energy": -3.592}, "minus_measured": {"formation energy": 0.16}, "vCPU_hours": 0.03, "longest_run": "Our DFT code, r²SCAN+D3 relaxation (5 atoms, 144 k-points, 6 steps): 9 s on 4 vCPUs (AMD EPYC)"}, {"method": "r²SCAN+D4", "program": "our DFT code", "values": {"formation energy": -3.601}, "minus_measured": {"formation energy": 0.151}, "vCPU_hours": 0.044, "longest_run": "Our DFT code, r²SCAN+D4 relaxation (5 atoms, 144 k-points, 7 steps): 24 s on 4 vCPUs (Intel Xeon)"}, {"method": "r²SCAN+rVV10", "program": "our DFT code", "values": {"formation energy": -3.606}, "minus_measured": {"formation energy": 0.146}, "vCPU_hours": 0.048, "longest_run": "Our DFT code, r²SCAN+rVV10 relaxation (5 atoms, 144 k-points, 7 steps): 16 s on 4 vCPUs (AMD EPYC)"}, {"method": "SCAN", "program": "VASP 6.6.1", "values": {"formation energy": -3.61}, "minus_measured": {"formation energy": 0.142}}], "hybrid functionals": [{"method": "B3LYP", "program": "our DFT code", "values": {"formation energy": -3.566}, "minus_measured": {"formation energy": 0.186}, "vCPU_hours": 0.22, "longest_run": "Our DFT code, B3LYP relaxation (5 atoms, 48 k-points, 7 steps): 29 s on 16 vCPUs (AMD EPYC)"}, {"method": "HSE06", "program": "our DFT code", "values": {"formation energy": -3.375}, "minus_measured": {"formation energy": 0.377}, "vCPU_hours": 0.21, "longest_run": "Our DFT code, HSE06 single point with band energies (5 atoms, 75 k-points, bands at 6 k-points): 19 s on 16 vCPUs (Intel Xeon)"}, {"method": "HSE06+D3", "program": "our DFT code", "values": {"formation energy": -3.473}, "minus_measured": {"formation energy": 0.279}, "vCPU_hours": 0.33, "longest_run": "Our DFT code, HSE06+D3 relaxation (5 atoms, 48 k-points, 6 steps): 44 s on 16 vCPUs (AMD EPYC)"}, {"method": "HSEsol", "program": "our DFT code", "values": {"formation energy": -3.454}, "minus_measured": {"formation energy": 0.298}, "vCPU_hours": 0.25, "longest_run": "Our DFT code, HSEsol relaxation (5 atoms, 48 k-points, 6 steps): 31 s on 16 vCPUs (Intel Xeon)"}, {"method": "PBE0", "program": "our DFT code", "values": {"formation energy": -3.411}, "minus_measured": {"formation energy": 0.341}, "vCPU_hours": 0.4, "longest_run": "Our DFT code, PBE0 relaxation (5 atoms, 48 k-points, 5 steps): 47 s on 16 vCPUs (AMD EPYC)"}, {"method": "r²SCAN0", "program": "our DFT code", "values": {"formation energy": -3.625}, "minus_measured": {"formation energy": 0.127}, "vCPU_hours": 0.24, "longest_run": "Our DFT code, r²SCAN0 relaxation (5 atoms, 48 k-points, 6 steps): 26 s on 16 vCPUs (AMD EPYC)"}, {"method": "r²SCANh", "program": "our DFT code", "values": {"formation energy": -3.579}, "minus_measured": {"formation energy": 0.173}, "vCPU_hours": 0.19, "longest_run": "Our DFT code, r²SCANh relaxation (5 atoms, 48 k-points, 6 steps): 20 s on 16 vCPUs (AMD EPYC)"}], "the RPA": [{"method": "RPA", "program": "VASP 6.6.1", "structure_from": "r²SCAN", "uncertainty_of_the_calculation": {"formation energy": 0.17}, "notes": ["The RPA's orbitals, r²SCAN's and not PBEsol's, were chosen here partly because they matched measured energies and volumes slightly better, in tests that may have included this crystal."], "values": {"formation energy": -3.48}, "minus_measured": {"formation energy": 0.27}, "notes_on_the_results": {"notes": ["Pr to Sm are taken as trivalent, with the 4f shell frozen, and the error has a rough allowance for their atomic datasets. In our tests the RPA missed six of their compounds' measured formation enthalpies by 0.04 to 0.22 eV per atom, and r²SCAN by 0.05 to 0.14, and the two bound PrO₂, in which Pr isn't trivalent, 0.7 and 0.5 too weakly."]}}]}, "without_a_value": [{"methods": ["HSE06 in VASP"], "why": "Our set-up doesn't run it."}, {"methods": ["AM05 in VASP"], "why": "It ran, and gave no value of this that we count. Its report says: Elemental O couldn't be calculated in AM05, so there is no formation energy."}, {"methods": ["r²SCAN in ABINIT"], "why": "Our set-up doesn't run it."}, {"methods": ["r²SCAN-L in VASP"], "why": "Our set-up doesn't run it."}, {"methods": ["OFR2 in VASP"], "why": "Our set-up doesn't run it."}, {"methods": ["AFQMC on cohesion, on r²SCAN in our DFT code"], "why": "Our set-up doesn't run it: AFQMC isn't set up for Pr, for want of an atomic dataset with which its Hartree–Fock and RPA parts are known to be sound."}, {"methods": ["diffusion Monte Carlo on cohesion, on r²SCAN in our DFT code"], "why": "Our set-up doesn't run it: This tool has no energy for a free atom of Pr."}]}